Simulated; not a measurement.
{"formula": "NaBr", "space_group": "Fm-3m", "property": "thermal conductivity of the lattice", "units": {"thermal conductivity of the lattice": "W/(m K)"}, "notes": ["Defects scatter too, so a real sample's value tends to lie below a perfect crystal's.", "The starting structure is a measured one from the Crystallography Open Database, with 2 atoms in the primitive cell.", "A method without structure_from relaxed the crystal itself. Its time sums all of its runs on this crystal, with any search of magnetic orders. A method with structure_from starts from that ground state, whose runs its time leaves out, and so does one with relaxed_again_from, which then relaxes the crystal by its own method. Runs on elements and free atoms, which many crystals share, are mostly left out too. Machines differ, so like runs' times can differ severalfold. K-points are counted before symmetry."], "measured": [{"quantity": "thermal conductivity of the lattice", "value": 2.8, "conditions": "at 300 K", "source": "quoted by Toher et al., arXiv:1407.7789, 2014"}], "calculated": {"other methods": [{"method": "Slack's formula on r²SCAN's elastic constants, at 300 K", "program": "dft", "structure_from": "r²SCAN", "calculation": "Christoffel's equation for sound", "notes": ["This is Slack's formula, with a Grüneisen parameter that is only guessed from Poisson's ratio. No scattering of phonons was calculated, and it is often over twofold off."], "values": {"thermal conductivity of the lattice": 5.32}, "minus_measured": {"thermal conductivity of the lattice": 2.52}, "vCPU_hours": 0.0044, "longest_run": "r²SCAN relaxation in a fixed cell for the elastic constants (2 atoms, 7×7×7 k-mesh, 1 step): 2 s on 4 vCPUs (Intel Xeon)"}]}}